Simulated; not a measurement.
{"formula": "BeAlSiO4(OH)", "space_group": "P2_1/c", "property": "heat capacity and entropy", "units": {"heat capacity": "J/(K·mol of atoms)", "standard entropy": "J/(K·mol of atoms)"}, "notes": ["A measured heat capacity is at constant pressure, and so tends to lie above one at constant volume. It also includes any share of the spins and of the conduction electrons.", "A measured entropy includes any share of the spins and of the conduction electrons, and what expansion adds, which a value at a fixed volume leaves out.", "The starting structure is a measured one from the Crystallography Open Database, with 36 atoms in the primitive cell.", "A method without structure_from relaxed the crystal itself. Its time sums all of its runs on this crystal, with any search of magnetic orders. A method with structure_from starts from that ground state, whose runs its time leaves out, and so does one with relaxed_again_from, which then relaxes the crystal by its own method. Runs on elements and free atoms, which many crystals share, are mostly left out too. Machines differ, so like runs' times can differ severalfold. K-points are counted before symmetry."], "measured": [{"quantity": "heat capacity", "value": 14.09, "conditions": "at 298 K", "source": "assessed by Robie and Hemingway, U.S. Geological Survey Bulletin 2131, 1995"}, {"quantity": "standard entropy", "value": 9.9, "conditions": "at 298.15 K, by quasi-adiabatic cryogenic calorimetry", "source": "Hemingway et al., American Mineralogist, 1986"}], "calculated": {"learned potentials": [{"method": "PET-MAD, quasi-harmonic to first order, at constant pressure, on a structure that the potential relaxed and DFT didn't, at 300 K", "program": "the learned potential PET-MAD", "relaxed_again_from": "r²SCAN", "calculation": "quasi-harmonic phonons in a learned potential", "values": {"heat capacity": 14.3}, "minus_measured": {"heat capacity": 0.2}, "vCPU_hours": 0.79, "longest_run": "The learned potential PET-MAD, relaxation, and quasi-harmonic phonons in supercells (36-atom unit cell): 2.9 min on 16 vCPUs (AMD EPYC)"}, {"method": "PET-OMAD, quasi-harmonic to first order, at constant pressure, on a structure that the potential relaxed and DFT didn't, at 300 K", "program": "the learned potential PET-OMAD", "relaxed_again_from": "r²SCAN", "calculation": "quasi-harmonic phonons in a learned potential", "values": {"heat capacity": 14.6}, "minus_measured": {"heat capacity": 0.5}, "vCPU_hours": 0.69, "longest_run": "The learned potential PET-OMAD, relaxation, and quasi-harmonic phonons in supercells (36-atom unit cell): 2.5 min on 16 vCPUs (AMD EPYC)"}, {"method": "PET-OMat, quasi-harmonic to first order, at constant pressure, on a structure that the potential relaxed and DFT didn't, at 300 K", "program": "the learned potential PET-OMat", "relaxed_again_from": "r²SCAN", "calculation": "quasi-harmonic phonons in a learned potential", "values": {"heat capacity": 14.6}, "minus_measured": {"heat capacity": 0.5}, "vCPU_hours": 0.68, "longest_run": "The learned potential PET-OMat, relaxation, and quasi-harmonic phonons in supercells (36-atom unit cell): 2.5 min on 16 vCPUs (AMD EPYC)"}], "GGAs": [{"method": "PBEsol, quasi-harmonic to first order, at constant pressure, with the electrons' part, if any, at 300 K, on the crystal relaxed again in that", "program": "The DFT code; the learned potential PET-OMAD; the learned potential PET-MAD; the learned potential PET-OMat", "relaxed_again_from": "r²SCAN", "calculation": "quasi-harmonic phonons", "notes": ["Learned potentials only chose its wavevectors and screened its stability."], "values": {"heat capacity": 14.4}, "minus_measured": {"heat capacity": 0.3}, "vCPU_hours": 7.1, "longest_run": "PBEsol single point (72 atoms, 24 k-points): 26 s on 16 vCPUs (Intel Xeon)"}], "meta-GGAs": [{"method": "r²SCAN, quasi-harmonic to first order, at constant pressure, with the electrons' part, if any, at 300 K", "program": "The DFT code; the learned potential PET-OMAD; the learned potential PET-MAD; the learned potential PET-OMat", "structure_from": "r²SCAN", "calculation": "quasi-harmonic phonons", "notes": ["Learned potentials only chose its wavevectors and screened its stability."], "values": {"heat capacity": 14.1}, "minus_measured": {"heat capacity": 0.0}, "vCPU_hours": 11, "longest_run": "r²SCAN single point (72 atoms, 24 k-points): 44 s on 16 vCPUs (Intel Xeon)"}]}}